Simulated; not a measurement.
{"formula": "TmNi2B2C", "space_group": "I4/mmm", "property": "magnetic order and moments", "units": {"spin moment of Tm": "μB"}, "notes": ["A real order can be non-collinear, or repeat over a longer distance than any of the few arrangements that are calculated.", "An ordered moment that is measured by neutrons includes the orbital part, and in an antiferromagnet is lowered by zero-point fluctuations of the spins, while a calculated one is the spin within a sphere.", "An atom's calculated moment is the spin within a sphere whose radius is about 0.4 of its shortest bond. That isn't what is measured: in an ionic crystal it leaves out part of the ion's spin, a tenth in one test. So no difference from a measured moment is worked out.", "A calculated order is given here only by its sort, so an antiferromagnetic one may have another pattern than the measured one.", "A ground state's spin moment of Tm is of the spin within an atomic sphere.", "The starting structure is a calculated one from the Materials Project, with 6 atoms in the primitive cell.", "Our PAW files hold the 4f electrons of Tm in the core, as those of a trivalent ion, so its 4f moments and levels are left out unless a method treats that shell by name.", "Each ground state has the lowest of a few collinear magnetic orders, which needn't be the real crystal's.", "A method without structure_from relaxed the crystal itself. Its time sums all of its runs on this crystal, with any search of magnetic orders. A method with structure_from starts from that ground state, whose runs its time leaves out, and so does one with relaxed_again_from, which then relaxes the crystal by its own method. Runs on elements and free atoms, which many crystals share, are mostly left out too. Machines differ, so like runs' times can differ severalfold. K-points are counted before symmetry."], "measured": [{"quantity": "magnetic order of Tm", "value": "antiferromagnetic", "conditions": "of the Tm moments, a spin-density wave with k = (0.093, 0.093, 0), by neutron diffraction, on a polycrystal, at low temperature", "source": "Lynn et al., Physical Review B, 1997", "remark": "The calculation holds the 4f electrons of Tm in the core, and so leaves out their moments."}, {"quantity": "ordered moment of Tm", "value": 3.78, "conditions": "give or take 0.14, taking the spin-density wave as square, at a low temperature, by neutron diffraction, on a polycrystal", "source": "Lynn et al., Physical Review B, 1997", "remark": "The calculation holds the 4f electrons of Tm in the core, and so leaves out their moments."}], "calculated": {"the local density approximation": [{"method": "LDA", "program": "our DFT code", "values": {"magnetic order of Tm": "none", "spin moment of Tm": 0.0}, "vCPU_hours": 0.069, "longest_run": "Our DFT code, LDA relaxation (6 atoms, 800 k-points, 7 steps): 33 s on 4 vCPUs (Intel Xeon)"}], "GGAs": [{"method": "AM05", "program": "VASP 6.6.1", "values": {"magnetic order of Tm": "none", "spin moment of Tm": 0.0}}, {"method": "BLYP", "program": "our DFT code", "values": {"magnetic order of Tm": "none", "spin moment of Tm": 0.0}, "vCPU_hours": 0.17, "longest_run": "Our DFT code, BLYP relaxation (6 atoms, 576 k-points, 9 steps): 35 s on 4 vCPUs (Intel Xeon)"}, {"method": "PBE", "program": "our DFT code", "values": {"magnetic order of Tm": "none", "spin moment of Tm": 0.0}, "vCPU_hours": 0.13, "longest_run": "Our DFT code, PBE relaxation (6 atoms, 576 k-points, 8 steps): 28 s on 4 vCPUs (Intel Xeon)"}, {"method": "PBEsol", "program": "our DFT code", "values": {"magnetic order of Tm": "none", "spin moment of Tm": 0.0}, "vCPU_hours": 0.18, "longest_run": "Our DFT code, PBEsol relaxation (6 atoms, 576 k-points, 8 steps): 32 s on 4 vCPUs (Intel Xeon)"}, {"method": "revPBE", "program": "our DFT code", "values": {"magnetic order of Tm": "none", "spin moment of Tm": 0.0}, "vCPU_hours": 0.22, "longest_run": "Our DFT code, revPBE single point (12 atoms, 256 k-points, spin-polarised, light settings): 40 s on 4 vCPUs (Intel Xeon)"}, {"method": "RPBE", "program": "our DFT code", "values": {"magnetic order of Tm": "none", "spin moment of Tm": 0.0}, "vCPU_hours": 0.15, "longest_run": "Our DFT code, RPBE relaxation (6 atoms, 576 k-points, 9 steps): 36 s on 4 vCPUs (Intel Xeon)"}], "GGAs with dispersion forces": [{"method": "BEEF-vdW", "program": "VASP 6.6.1", "values": {"magnetic order of Tm": "none", "spin moment of Tm": 0.0}}, {"method": "optB86b-vdW", "program": "VASP 6.6.1", "values": {"magnetic order of Tm": "none", "spin moment of Tm": 0.0}}, {"method": "optB88-vdW", "program": "VASP 6.6.1", "values": {"magnetic order of Tm": "none", "spin moment of Tm": 0.0}}, {"method": "PBE+D3", "program": "our DFT code", "values": {"magnetic order of Tm": "none", "spin moment of Tm": 0.0}, "vCPU_hours": 0.15, "longest_run": "Our DFT code, PBE+D3 relaxation (6 atoms, 576 k-points, 6 steps): 24 s on 4 vCPUs (Intel Xeon)"}, {"method": "rev-vdW-DF2", "program": "VASP 6.6.1", "values": {"magnetic order of Tm": "none", "spin moment of Tm": 0.0}}, {"method": "revPBE+D3", "program": "our DFT code", "values": {"magnetic order of Tm": "none", "spin moment of Tm": 0.0}, "vCPU_hours": 0.3, "longest_run": "Our DFT code, revPBE+D3 single point (12 atoms, 256 k-points, spin-polarised, light settings): 39 s on 4 vCPUs (Intel Xeon)"}, {"method": "rVV10", "program": "VASP 6.6.1", "values": {"magnetic order of Tm": "none", "spin moment of Tm": 0.0}}, {"method": "vdW-DF-cx", "program": "VASP 6.6.1", "values": {"magnetic order of Tm": "none", "spin moment of Tm": 0.0}}, {"method": "vdW-DF2", "program": "VASP 6.6.1", "values": {"magnetic order of Tm": "none", "spin moment of Tm": 0.0}}, {"method": "vdW-DF3-opt2", "program": "VASP 6.6.1", "values": {"magnetic order of Tm": "none", "spin moment of Tm": 0.0}}], "meta-GGAs": [{"method": "LAK", "program": "VASP 6.6.1", "values": {"magnetic order of Tm": "none", "spin moment of Tm": 0.0}}, {"method": "MS2", "program": "VASP 6.6.1", "values": {"magnetic order of Tm": "none", "spin moment of Tm": 0.0}}, {"method": "revTPSS", "program": "VASP 6.6.1", "values": {"magnetic order of Tm": "none", "spin moment of Tm": 0.0}}, {"method": "r²SCAN", "program": "our DFT code", "values": {"magnetic order of Tm": "none", "spin moment of Tm": 0.0}, "vCPU_hours": 0.16, "longest_run": "Our DFT code, r²SCAN single point (12 atoms, 256 k-points, spin-polarised, light settings): 18 s on 4 vCPUs (AMD EPYC)"}, {"method": "r²SCAN", "program": "VASP 6.6.1", "values": {"magnetic order of Tm": "none", "spin moment of Tm": 0.0}}, {"method": "r²SCAN+D3", "program": "our DFT code", "values": {"magnetic order of Tm": "none", "spin moment of Tm": 0.0}, "vCPU_hours": 0.16, "longest_run": "Our DFT code, r²SCAN+D3 single point (12 atoms, 256 k-points, spin-polarised, light settings): 28 s on 4 vCPUs (Intel Xeon)"}, {"method": "r²SCAN+D4", "program": "our DFT code", "values": {"magnetic order of Tm": "none", "spin moment of Tm": 0.0}, "vCPU_hours": 0.18, "longest_run": "Our DFT code, r²SCAN+D4 single point (12 atoms, 256 k-points, spin-polarised, light settings): 35 s on 4 vCPUs (Intel Xeon)"}, {"method": "r²SCAN+rVV10", "program": "our DFT code", "values": {"magnetic order of Tm": "none", "spin moment of Tm": 0.0}, "vCPU_hours": 0.24, "longest_run": "Our DFT code, r²SCAN+rVV10 single point (12 atoms, 256 k-points, spin-polarised, light settings): 29 s on 4 vCPUs (Intel Xeon)"}], "hybrid functionals": [{"method": "B3LYP", "program": "our DFT code", "values": {"magnetic order of Tm": "none", "spin moment of Tm": 0.0}, "vCPU_hours": 1.7, "longest_run": "Our DFT code, B3LYP relaxation (6 atoms, 243 k-points, 7 steps): 2.9 min on 16 vCPUs (AMD EPYC)"}, {"method": "HSE06", "program": "our DFT code", "qualified_as": {"magnetic order of Tm": "its energy against the other sort of order wasn't established"}, "values": {"magnetic order of Tm": "ferromagnetic", "spin moment of Tm": 0.01}, "vCPU_hours": 3.5, "longest_run": "Our DFT code, HSE06 relaxation (6 atoms, 243 k-points, spin-polarised, 6 steps): 6.9 min on 16 vCPUs (Intel Xeon)"}, {"method": "HSE06+D3", "program": "our DFT code", "values": {"magnetic order of Tm": "none", "spin moment of Tm": 0.0}, "vCPU_hours": 4.4, "longest_run": "Our DFT code, HSE06+D3 relaxation (6 atoms, 243 k-points, spin-polarised, 11 steps): 6.4 min on 16 vCPUs (AMD EPYC)"}, {"method": "HSEsol", "program": "our DFT code", "values": {"magnetic order of Tm": "none", "spin moment of Tm": 0.0}, "vCPU_hours": 3.6, "longest_run": "Our DFT code, HSEsol relaxation (6 atoms, 243 k-points, spin-polarised, 10 steps): 7.9 min on 16 vCPUs (AMD EPYC)"}, {"method": "PBE0", "program": "our DFT code", "qualified_as": {"magnetic order of Tm": "its energy against the other sort of order wasn't established"}, "values": {"magnetic order of Tm": "ferromagnetic", "spin moment of Tm": 0.01}, "vCPU_hours": 3.4, "longest_run": "Our DFT code, PBE0 relaxation (6 atoms, 243 k-points, spin-polarised, 9 steps): 6.1 min on 16 vCPUs (AMD EPYC)"}, {"method": "r²SCAN0", "program": "our DFT code", "qualified_as": {"magnetic order of Tm": "with moments that are too faint to trust"}, "values": {"magnetic order of Tm": "ferromagnetic", "spin moment of Tm": 0.01}, "vCPU_hours": 7.0, "longest_run": "Our DFT code, r²SCAN0 relaxation (6 atoms, 243 k-points, spin-polarised, 7 steps): 12 min on 16 vCPUs (Intel Xeon)"}, {"method": "r²SCANh", "program": "our DFT code", "qualified_as": {"magnetic order of Tm": "its energy against the other sort of order wasn't established"}, "values": {"magnetic order of Tm": "ferromagnetic", "spin moment of Tm": 0.01}, "vCPU_hours": 2.7, "longest_run": "Our DFT code, r²SCANh relaxation (6 atoms, 243 k-points, spin-polarised, 5 steps): 3.5 min on 16 vCPUs (AMD EPYC)"}]}, "without_a_value": [{"methods": ["PBE+U in our DFT code"], "why": "Our set-up doesn't run it: PBE+U's Hubbard U and elements' energies were fitted to oxides, and don't hold in an alloy."}, {"methods": ["SCAN in VASP"], "why": "Our set-up doesn't run it."}, {"methods": ["OFR2 in VASP"], "why": "Our set-up doesn't run it."}], "notes_on_the_results": {"notes": ["A hybrid's magnetic order of Tm is among a few collinear orders from r²SCAN's search.", "A ground state's magnetic order of Tm is among collinear orders."]}}